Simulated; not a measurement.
{"formula": "RuGa", "space_group": "Pm-3m", "property": "cell", "units": {"volume": "Å³ per atom", "a": "Å"}, "notes": ["The measured volume is a single paper's, mostly at room temperature, and other papers' can differ from it by 1 or 2%.", "A calculated cell leaves out zero-point and thermal expansion, unless its method names them.", "The starting structure is a measured one from the Crystallography Open Database, with 2 atoms in the primitive cell.", "Each ground state has the lowest of a few collinear magnetic orders, which needn't be the real crystal's.", "A method without structure_from relaxed the crystal itself. Its time sums all of its runs on this crystal, with any search of magnetic orders. A method with structure_from starts from that ground state, whose runs its time leaves out, and so does one with relaxed_again_from, which then relaxes the crystal by its own method. Runs on elements and free atoms, which many crystals share, are mostly left out too. Machines differ, so like runs' times can differ severalfold. K-points are counted before symmetry."], "measured": [{"quantity": "volume", "value": 13.63, "conditions": "at an unlisted temperature", "source": "Monatshefte für Chemie 94, 838, 1963; COD 1523920"}, {"quantity": "a", "value": 3.01, "conditions": "at an unlisted temperature", "source": "Monatshefte für Chemie 94, 838, 1963; COD 1523920"}], "calculated": {"learned potentials": [{"method": "MACE-MPA-0 (a learned potential that was trained on PBE), at its own relaxed structure and not DFT's", "program": "UPET 0.3.1; MACE 0.3.16; ASE 3.30", "calculation": "a look by learned potentials", "values": {"volume": 14.02}, "minus_measured": {"volume": 0.39}, "vCPU_hours": 0.13, "longest_run": "The learned potentials MACE-MPA-0, PET-MAD, PET-OMat and PET-OMATPES, relaxation in each (2 atoms): 28 s on 4 vCPUs (AMD EPYC)", "time_is_shared_with": ["PET-MAD", "PET-OMATPES", "PET-OMat"]}, {"method": "PET-MAD (a learned potential that was trained on r²SCAN), at its own relaxed structure and not DFT's", "program": "UPET 0.3.1; MACE 0.3.16; ASE 3.30", "calculation": "a look by learned potentials", "values": {"volume": 13.48}, "minus_measured": {"volume": -0.15}, "vCPU_hours": 0.13, "longest_run": "The learned potentials MACE-MPA-0, PET-MAD, PET-OMat and PET-OMATPES, relaxation in each (2 atoms): 28 s on 4 vCPUs (AMD EPYC)", "time_is_shared_with": ["PET-OMATPES", "PET-OMat", "MACE-MPA-0"]}, {"method": "PET-OMat (a learned potential that was trained on PBE), at its own relaxed structure and not DFT's", "program": "UPET 0.3.1; MACE 0.3.16; ASE 3.30", "calculation": "a look by learned potentials", "values": {"volume": 13.92}, "minus_measured": {"volume": 0.29}, "vCPU_hours": 0.13, "longest_run": "The learned potentials MACE-MPA-0, PET-MAD, PET-OMat and PET-OMATPES, relaxation in each (2 atoms): 28 s on 4 vCPUs (AMD EPYC)", "time_is_shared_with": ["PET-MAD", "PET-OMATPES", "MACE-MPA-0"]}, {"method": "PET-OMATPES (a learned potential that was trained on r²SCAN), at its own relaxed structure and not DFT's", "program": "UPET 0.3.1; MACE 0.3.16; ASE 3.30", "calculation": "a look by learned potentials", "values": {"volume": 13.51}, "minus_measured": {"volume": -0.12}, "vCPU_hours": 0.13, "longest_run": "The learned potentials MACE-MPA-0, PET-MAD, PET-OMat and PET-OMATPES, relaxation in each (2 atoms): 28 s on 4 vCPUs (AMD EPYC)", "time_is_shared_with": ["PET-MAD", "PET-OMat", "MACE-MPA-0"]}], "the local density approximation": [{"method": "LDA", "program": "our DFT code", "values": {"volume": 13.05, "a": 2.966}, "minus_measured": {"volume": -0.58, "a": -0.044}, "volume_above_measured_percent": -4.3, "magnetic_order": "none", "vCPU_hours": 0.056, "longest_run": "Our DFT code, LDA relaxation (2 atoms, 8,788 k-points, 4 steps): 12 s on 4 vCPUs (Intel Xeon)"}], "GGAs": [{"method": "AM05", "program": "VASP 6.6.1", "values": {"volume": 13.31, "a": 2.986}, "minus_measured": {"volume": -0.32, "a": -0.024}, "volume_above_measured_percent": -2.4, "magnetic_order": "none"}, {"method": "BLYP", "program": "our DFT code", "values": {"volume": 14.61, "a": 3.08}, "minus_measured": {"volume": 0.98, "a": 0.07}, "volume_above_measured_percent": 7.1, "magnetic_order": "none", "vCPU_hours": 0.079, "longest_run": "Our DFT code, BLYP single point (4 atoms, 1,024 k-points, spin-polarised, light settings): 20 s on 4 vCPUs (Intel Xeon)"}, {"method": "PBE", "program": "VASP 6.6.1", "values": {"volume": 13.9, "a": 3.029}, "minus_measured": {"volume": 0.27, "a": 0.019}, "volume_above_measured_percent": 1.9, "magnetic_order": "none"}, {"method": "PBE", "program": "our DFT code", "values": {"volume": 13.88, "a": 3.028}, "minus_measured": {"volume": 0.25, "a": 0.018}, "volume_above_measured_percent": 1.8, "magnetic_order": "none", "vCPU_hours": 0.077, "longest_run": "Our DFT code, PBE single point (4 atoms, 1,024 k-points, spin-polarised, light settings): 18 s on 4 vCPUs (Intel Xeon)"}, {"method": "PBEsol", "program": "our DFT code", "values": {"volume": 13.36, "a": 2.99}, "minus_measured": {"volume": -0.27, "a": -0.02}, "volume_above_measured_percent": -2.0, "magnetic_order": "none", "vCPU_hours": 0.062, "longest_run": "Our DFT code, PBEsol relaxation (2 atoms, 8,788 k-points, 4 steps): 11 s on 4 vCPUs (Intel Xeon)"}, {"method": "PBEsol", "program": "VASP 6.6.1", "values": {"volume": 13.38, "a": 2.991}, "minus_measured": {"volume": -0.25, "a": -0.019}, "volume_above_measured_percent": -1.9, "magnetic_order": "none"}, {"method": "revPBE", "program": "our DFT code", "values": {"volume": 14.08, "a": 3.042}, "minus_measured": {"volume": 0.45, "a": 0.032}, "volume_above_measured_percent": 3.2, "magnetic_order": "none", "vCPU_hours": 0.082, "longest_run": "Our DFT code, revPBE single point (4 atoms, 1,024 k-points, spin-polarised, light settings): 18 s on 4 vCPUs (Intel Xeon)"}, {"method": "RPBE", "program": "our DFT code", "values": {"volume": 14.16, "a": 3.048}, "minus_measured": {"volume": 0.53, "a": 0.038}, "volume_above_measured_percent": 3.8, "magnetic_order": "none", "vCPU_hours": 0.076, "longest_run": "Our DFT code, RPBE single point (4 atoms, 1,024 k-points, spin-polarised, light settings): 19 s on 4 vCPUs (Intel Xeon)"}], "GGAs with dispersion forces": [{"method": "BEEF-vdW", "program": "VASP 6.6.1", "values": {"volume": 14.05, "a": 3.041}, "minus_measured": {"volume": 0.42, "a": 0.031}, "volume_above_measured_percent": 3.1, "magnetic_order": "none"}, {"method": "optB86b-vdW", "program": "VASP 6.6.1", "values": {"volume": 13.64, "a": 3.01}, "minus_measured": {"volume": 0.01, "a": 0.0}, "volume_above_measured_percent": 0.0, "magnetic_order": "none"}, {"method": "optB88-vdW", "program": "VASP 6.6.1", "values": {"volume": 13.91, "a": 3.03}, "minus_measured": {"volume": 0.28, "a": 0.02}, "volume_above_measured_percent": 2.0, "magnetic_order": "none"}, {"method": "PBE+D3", "program": "our DFT code", "values": {"volume": 13.47, "a": 2.998}, "minus_measured": {"volume": -0.16, "a": -0.012}, "volume_above_measured_percent": -1.2, "magnetic_order": "none", "vCPU_hours": 0.077, "longest_run": "Our DFT code, PBE+D3 single point (4 atoms, 1,024 k-points, spin-polarised, light settings): 18 s on 4 vCPUs (Intel Xeon)"}, {"method": "rev-vdW-DF2", "program": "VASP 6.6.1", "values": {"volume": 13.68, "a": 3.014}, "minus_measured": {"volume": 0.05, "a": 0.004}, "volume_above_measured_percent": 0.4, "magnetic_order": "none"}, {"method": "revPBE+D3", "program": "our DFT code", "values": {"volume": 13.29, "a": 2.984}, "minus_measured": {"volume": -0.34, "a": -0.026}, "volume_above_measured_percent": -2.5, "magnetic_order": "none", "vCPU_hours": 0.068, "longest_run": "Our DFT code, revPBE+D3 relaxation (2 atoms, 3,456 k-points, 6 steps): 11 s on 4 vCPUs (Intel Xeon)"}, {"method": "rVV10", "program": "VASP 6.6.1", "values": {"volume": 14.21, "a": 3.052}, "minus_measured": {"volume": 0.58, "a": 0.042}, "volume_above_measured_percent": 4.2, "magnetic_order": "none"}, {"method": "vdW-DF-cx", "program": "VASP 6.6.1", "values": {"volume": 13.46, "a": 2.997}, "minus_measured": {"volume": -0.17, "a": -0.013}, "volume_above_measured_percent": -1.3, "magnetic_order": "none"}, {"method": "vdW-DF2", "program": "VASP 6.6.1", "values": {"volume": 15.11, "a": 3.115}, "minus_measured": {"volume": 1.48, "a": 0.105}, "volume_above_measured_percent": 10.8, "magnetic_order": "none"}, {"method": "vdW-DF3-opt2", "program": "VASP 6.6.1", "values": {"volume": 13.64, "a": 3.011}, "minus_measured": {"volume": 0.01, "a": 0.001}, "volume_above_measured_percent": 0.1, "magnetic_order": "none"}], "meta-GGAs": [{"method": "LAK", "program": "VASP 6.6.1", "values": {"volume": 14.03, "a": 3.039}, "minus_measured": {"volume": 0.4, "a": 0.029}, "volume_above_measured_percent": 2.9, "magnetic_order": "ferromagnetic"}, {"method": "MS2", "program": "VASP 6.6.1", "values": {"volume": 13.38, "a": 2.991}, "minus_measured": {"volume": -0.25, "a": -0.019}, "volume_above_measured_percent": -1.9, "magnetic_order": "none"}, {"method": "OFR2", "program": "VASP 6.6.1", "values": {"volume": 13.39, "a": 2.992}, "minus_measured": {"volume": -0.24, "a": -0.018}, "volume_above_measured_percent": -1.8, "magnetic_order": "none"}, {"method": "revTPSS", "program": "VASP 6.6.1", "values": {"volume": 13.37, "a": 2.99}, "minus_measured": {"volume": -0.26, "a": -0.02}, "volume_above_measured_percent": -2.0, "magnetic_order": "none"}, {"method": "r²SCAN", "program": "our DFT code", "values": {"volume": 13.48, "a": 2.998}, "minus_measured": {"volume": -0.15, "a": -0.012}, "volume_above_measured_percent": -1.1, "magnetic_order": "none", "vCPU_hours": 0.26, "longest_run": "Our DFT code, r²SCAN relaxation (2 atoms, 8,788 k-points, spin-polarised, 4 steps): 70 s on 4 vCPUs (Intel Xeon)"}, {"method": "r²SCAN", "program": "VASP 6.6.1", "values": {"volume": 13.49, "a": 2.999}, "minus_measured": {"volume": -0.14, "a": -0.011}, "volume_above_measured_percent": -1.1, "magnetic_order": "none"}, {"method": "r²SCAN", "program": "ABINIT 10.8.3", "values": {"volume": 13.53, "a": 3.002}, "minus_measured": {"volume": -0.1, "a": -0.008}, "volume_above_measured_percent": -0.8, "magnetic_order": "none"}, {"method": "r²SCAN+D3", "program": "our DFT code", "values": {"volume": 13.31, "a": 2.985}, "minus_measured": {"volume": -0.32, "a": -0.025}, "volume_above_measured_percent": -2.4, "magnetic_order": "none", "vCPU_hours": 0.29, "longest_run": "Our DFT code, r²SCAN+D3 relaxation (2 atoms, 8,788 k-points, spin-polarised, 4 steps): 57 s on 4 vCPUs (Intel Xeon)"}, {"method": "r²SCAN+D4", "program": "our DFT code", "values": {"volume": 13.37, "a": 2.99}, "minus_measured": {"volume": -0.26, "a": -0.02}, "volume_above_measured_percent": -2.0, "magnetic_order": "none", "vCPU_hours": 0.23, "longest_run": "Our DFT code, r²SCAN+D4 relaxation (2 atoms, 8,788 k-points, spin-polarised, 4 steps): 56 s on 4 vCPUs (Intel Xeon)"}, {"method": "r²SCAN+rVV10", "program": "our DFT code", "values": {"volume": 13.36, "a": 2.99}, "minus_measured": {"volume": -0.27, "a": -0.02}, "volume_above_measured_percent": -2.0, "magnetic_order": "none", "vCPU_hours": 0.25, "longest_run": "Our DFT code, r²SCAN+rVV10 single point (4 atoms, 1,024 k-points, spin-polarised, light settings): 33 s on 4 vCPUs (Intel Xeon)"}, {"method": "r²SCAN-L", "program": "VASP 6.6.1", "values": {"volume": 13.74, "a": 3.018}, "minus_measured": {"volume": 0.11, "a": 0.008}, "volume_above_measured_percent": 0.8, "magnetic_order": "none"}, {"method": "SCAN", "program": "VASP 6.6.1", "values": {"volume": 13.31, "a": 2.986}, "minus_measured": {"volume": -0.32, "a": -0.024}, "volume_above_measured_percent": -2.4, "magnetic_order": "none"}], "hybrid functionals": [{"method": "B3LYP", "program": "our DFT code", "values": {"volume": 14.02, "a": 3.038}, "minus_measured": {"volume": 0.39, "a": 0.028}, "volume_above_measured_percent": 2.9, "magnetic_order": "none", "vCPU_hours": 1.4, "longest_run": "Our DFT code, B3LYP relaxation (2 atoms, 1,458 k-points, 4 steps): 97 s on 16 vCPUs (AMD EPYC)"}, {"method": "HSE06", "program": "our DFT code", "values": {"volume": 13.41, "a": 2.993}, "minus_measured": {"volume": -0.22, "a": -0.017}, "volume_above_measured_percent": -1.7, "magnetic_order": "ferromagnetic", "vCPU_hours": 3.9, "longest_run": "Our DFT code, HSE06 relaxation (2 atoms, 1,458 k-points, spin-polarised, 4 steps): 9.0 min on 16 vCPUs (AMD EPYC)"}, {"method": "HSE06", "program": "VASP 6.6.1", "values": {"volume": 13.39, "a": 2.992}, "minus_measured": {"volume": -0.24, "a": -0.018}, "volume_above_measured_percent": -1.8, "magnetic_order": "none"}, {"method": "HSE06+D3", "program": "our DFT code", "values": {"volume": 12.93, "a": 2.957}, "minus_measured": {"volume": -0.7, "a": -0.053}, "volume_above_measured_percent": -5.2, "magnetic_order": "ferromagnetic", "vCPU_hours": 1.9, "longest_run": "Our DFT code, HSE06+D3 relaxation (2 atoms, 1,458 k-points, spin-polarised, 5 steps): 3.2 min on 16 vCPUs (AMD EPYC)"}, {"method": "HSEsol", "program": "our DFT code", "values": {"volume": 13.1, "a": 2.97}, "minus_measured": {"volume": -0.53, "a": -0.04}, "volume_above_measured_percent": -3.9, "magnetic_order": "ferromagnetic", "vCPU_hours": 2.3, "longest_run": "Our DFT code, HSEsol relaxation (2 atoms, 1,458 k-points, spin-polarised, 5 steps): 3.1 min on 16 vCPUs (AMD EPYC)"}, {"method": "PBE0", "program": "our DFT code", "values": {"volume": 13.41, "a": 2.994}, "minus_measured": {"volume": -0.22, "a": -0.016}, "volume_above_measured_percent": -1.6, "magnetic_order": "none", "vCPU_hours": 2.3, "longest_run": "Our DFT code, PBE0 single point (2 atoms, 1,458 k-points, spin-polarised): 3.2 min on 16 vCPUs (AMD EPYC)"}, {"method": "r²SCAN0", "program": "our DFT code", "values": {"volume": 13.18, "a": 2.976}, "minus_measured": {"volume": -0.45, "a": -0.034}, "volume_above_measured_percent": -3.3, "magnetic_order": "ferromagnetic", "vCPU_hours": 3.4, "longest_run": "Our DFT code, r²SCAN0 relaxation (2 atoms, 1,458 k-points, spin-polarised, 5 steps): 5.2 min on 16 vCPUs (AMD EPYC)"}, {"method": "r²SCANh", "program": "our DFT code", "values": {"volume": 13.37, "a": 2.99}, "minus_measured": {"volume": -0.26, "a": -0.02}, "volume_above_measured_percent": -2.0, "magnetic_order": "ferromagnetic", "vCPU_hours": 4.0, "longest_run": "Our DFT code, r²SCANh relaxation (2 atoms, 1,458 k-points, spin-polarised, 4 steps): 8.6 min on 16 vCPUs (AMD EPYC)"}]}}